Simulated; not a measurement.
{"formula": "Sn", "space_group": "Fd-3m", "property": "cell", "units": {"volume": "Å³ per atom", "a": "Å"}, "notes": ["The measured volume is a single paper's, mostly at room temperature, and other papers' can differ from it by 1 or 2%.", "A calculated cell leaves out zero-point and thermal expansion, unless its method names them.", "The starting structure is a measured one from the Crystallography Open Database, with 2 atoms in the primitive cell.", "A method without structure_from relaxed the crystal itself. Its time sums all of its runs on this crystal, with any search of magnetic orders. A method with structure_from starts from that ground state, whose runs its time leaves out, and so does one with relaxed_again_from, which then relaxes the crystal by its own method. Runs on elements and free atoms, which many crystals share, are mostly left out too. Machines differ, so like runs' times can differ severalfold. K-points are counted before symmetry."], "measured": [{"quantity": "volume", "value": 34.19, "conditions": "at an unlisted temperature", "source": "Wyckoff, Crystal Structures, volume 1, 1963; COD 9008568"}, {"quantity": "a", "value": 6.491, "conditions": "at an unlisted temperature", "source": "Wyckoff, Crystal Structures, volume 1, 1963; COD 9008568"}], "calculated": {"the local density approximation": [{"method": "LDA", "program": "our DFT code", "values": {"volume": 33.9, "a": 6.473}, "minus_measured": {"volume": -0.29, "a": -0.018}, "volume_above_measured_percent": -0.8, "vCPU_hours": 0.029, "longest_run": "Our DFT code, LDA relaxation (2 atoms, 15×15×15 k-mesh, 4 steps): 10 s on 4 vCPUs (Intel Xeon)"}], "GGAs": [{"method": "AM05", "program": "VASP 6.6.1", "values": {"volume": 35.22, "a": 6.556}, "minus_measured": {"volume": 1.03, "a": 0.065}, "volume_above_measured_percent": 3.0}, {"method": "BLYP", "program": "our DFT code", "values": {"volume": 39.48, "a": 6.81}, "minus_measured": {"volume": 5.29, "a": 0.319}, "volume_above_measured_percent": 15.5, "vCPU_hours": 0.028, "longest_run": "Our DFT code, BLYP relaxation (2 atoms, 11×11×11 k-mesh, 6 steps): 8 s on 4 vCPUs (Intel Xeon)"}, {"method": "PBE", "program": "VASP 6.6.1", "values": {"volume": 36.82, "a": 6.654}, "minus_measured": {"volume": 2.63, "a": 0.163}, "volume_above_measured_percent": 7.7}, {"method": "PBE", "program": "our DFT code", "values": {"volume": 36.84, "a": 6.655}, "minus_measured": {"volume": 2.65, "a": 0.164}, "volume_above_measured_percent": 7.8, "vCPU_hours": 0.072, "longest_run": "Our DFT code, PBE relaxation (2 atoms, 14×14×14 k-mesh, 4 steps): 27 s on 4 vCPUs (Intel Xeon)"}, {"method": "PBEsol", "program": "our DFT code", "values": {"volume": 34.96, "a": 6.539}, "minus_measured": {"volume": 0.77, "a": 0.048}, "volume_above_measured_percent": 2.3, "vCPU_hours": 0.03, "longest_run": "Our DFT code, PBEsol relaxation (2 atoms, 15×15×15 k-mesh, 4 steps): 7 s on 4 vCPUs (Intel Xeon)"}, {"method": "PBEsol", "program": "VASP 6.6.1", "values": {"volume": 34.93, "a": 6.538}, "minus_measured": {"volume": 0.74, "a": 0.047}, "volume_above_measured_percent": 2.2}, {"method": "revPBE", "program": "our DFT code", "values": {"volume": 37.76, "a": 6.71}, "minus_measured": {"volume": 3.57, "a": 0.219}, "volume_above_measured_percent": 10.4, "vCPU_hours": 0.032, "longest_run": "Our DFT code, revPBE relaxation (2 atoms, 14×14×14 k-mesh, 3 steps): 9 s on 4 vCPUs (Intel Xeon)"}, {"method": "RPBE", "program": "our DFT code", "values": {"volume": 38.13, "a": 6.732}, "minus_measured": {"volume": 3.94, "a": 0.241}, "volume_above_measured_percent": 11.5, "vCPU_hours": 0.029, "longest_run": "Our DFT code, RPBE relaxation (2 atoms, 11×11×11 k-mesh, 5 steps): 8 s on 4 vCPUs (Intel Xeon)"}, {"method": "PBEsol, at 300 K with vibrations, on the crystal relaxed again in that", "program": "Our DFT code; the learned potential PET-OMAD; the learned potential PET-MAD; the learned potential PET-OMat", "relaxed_again_from": "r²SCAN", "calculation": "quasi-harmonic phonons", "notes": ["Learned potentials only chose its wavevectors and screened its stability."], "values": {"volume": 35.16}, "details": {"volume": "and 34.96 without them"}, "minus_measured": {"volume": 0.97}, "vCPU_hours": 1.3, "longest_run": "Our DFT code, PBEsol single point (12 atoms, 72 k-points, 536 eV cutoff): 82 s on 4 vCPUs (Intel Xeon)"}], "GGAs with dispersion forces": [{"method": "BEEF-vdW", "program": "VASP 6.6.1", "values": {"volume": 37.9, "a": 6.718}, "minus_measured": {"volume": 3.71, "a": 0.227}, "volume_above_measured_percent": 10.9}, {"method": "optB86b-vdW", "program": "VASP 6.6.1", "values": {"volume": 35.74, "a": 6.588}, "minus_measured": {"volume": 1.55, "a": 0.097}, "volume_above_measured_percent": 4.6}, {"method": "optB88-vdW", "program": "VASP 6.6.1", "values": {"volume": 36.46, "a": 6.632}, "minus_measured": {"volume": 2.27, "a": 0.141}, "volume_above_measured_percent": 6.7}, {"method": "PBE+D3", "program": "our DFT code", "values": {"volume": 35.49, "a": 6.572}, "minus_measured": {"volume": 1.3, "a": 0.081}, "volume_above_measured_percent": 3.8, "vCPU_hours": 0.063, "longest_run": "Our DFT code, PBE+D3 relaxation (2 atoms, 14×14×14 k-mesh, 3 steps): 22 s on 4 vCPUs (Intel Xeon)"}, {"method": "rev-vdW-DF2", "program": "VASP 6.6.1", "values": {"volume": 36.03, "a": 6.606}, "minus_measured": {"volume": 1.84, "a": 0.115}, "volume_above_measured_percent": 5.4}, {"method": "revPBE+D3", "program": "our DFT code", "values": {"volume": 35.18, "a": 6.553}, "minus_measured": {"volume": 0.99, "a": 0.062}, "volume_above_measured_percent": 2.9, "vCPU_hours": 0.028, "longest_run": "Our DFT code, revPBE+D3 relaxation (2 atoms, 11×11×11 k-mesh, 5 steps): 7 s on 4 vCPUs (Intel Xeon)"}, {"method": "rVV10", "program": "VASP 6.6.1", "values": {"volume": 37.37, "a": 6.686}, "minus_measured": {"volume": 3.18, "a": 0.195}, "volume_above_measured_percent": 9.3}, {"method": "vdW-DF-cx", "program": "VASP 6.6.1", "values": {"volume": 35.14, "a": 6.551}, "minus_measured": {"volume": 0.95, "a": 0.06}, "volume_above_measured_percent": 2.8}, {"method": "vdW-DF2", "program": "VASP 6.6.1", "values": {"volume": 40.59, "a": 6.873}, "minus_measured": {"volume": 6.4, "a": 0.382}, "volume_above_measured_percent": 18.7}, {"method": "vdW-DF3-opt2", "program": "VASP 6.6.1", "values": {"volume": 35.85, "a": 6.594}, "minus_measured": {"volume": 1.66, "a": 0.103}, "volume_above_measured_percent": 4.9}], "meta-GGAs": [{"method": "LAK", "program": "VASP 6.6.1", "values": {"volume": 38.48, "a": 6.752}, "minus_measured": {"volume": 4.29, "a": 0.261}, "volume_above_measured_percent": 12.6}, {"method": "MS2", "program": "VASP 6.6.1", "values": {"volume": 34.9, "a": 6.536}, "minus_measured": {"volume": 0.71, "a": 0.045}, "volume_above_measured_percent": 2.1}, {"method": "OFR2", "program": "VASP 6.6.1", "values": {"volume": 34.67, "a": 6.521}, "minus_measured": {"volume": 0.48, "a": 0.03}, "volume_above_measured_percent": 1.4}, {"method": "r²SCAN", "program": "our DFT code", "values": {"volume": 35.39, "a": 6.566}, "minus_measured": {"volume": 1.2, "a": 0.075}, "volume_above_measured_percent": 3.5, "vCPU_hours": 0.044, "longest_run": "Our DFT code, r²SCAN relaxation (2 atoms, 11×11×11 k-mesh, 4 steps): 8 s on 4 vCPUs (Intel Xeon)"}, {"method": "r²SCAN", "program": "VASP 6.6.1", "values": {"volume": 35.47, "a": 6.572}, "minus_measured": {"volume": 1.28, "a": 0.081}, "volume_above_measured_percent": 3.8}, {"method": "r²SCAN", "program": "ABINIT 10.8.3", "values": {"volume": 35.41, "a": 6.568}, "minus_measured": {"volume": 1.22, "a": 0.077}, "volume_above_measured_percent": 3.6}, {"method": "r²SCAN+D3", "program": "our DFT code", "values": {"volume": 34.89, "a": 6.535}, "minus_measured": {"volume": 0.7, "a": 0.044}, "volume_above_measured_percent": 2.1, "vCPU_hours": 0.046, "longest_run": "Our DFT code, r²SCAN+D3 relaxation (2 atoms, 15×15×15 k-mesh, 2 steps): 11 s on 4 vCPUs (Intel Xeon)"}, {"method": "r²SCAN+D4", "program": "our DFT code", "values": {"volume": 35.02, "a": 6.543}, "minus_measured": {"volume": 0.83, "a": 0.052}, "volume_above_measured_percent": 2.4, "vCPU_hours": 0.046, "longest_run": "Our DFT code, r²SCAN+D4 relaxation (2 atoms, 11×11×11 k-mesh, 5 steps): 14 s on 4 vCPUs (Intel Xeon)"}, {"method": "r²SCAN+rVV10", "program": "our DFT code", "values": {"volume": 34.85, "a": 6.533}, "minus_measured": {"volume": 0.66, "a": 0.042}, "volume_above_measured_percent": 1.9, "vCPU_hours": 0.094, "longest_run": "Our DFT code, r²SCAN+rVV10 relaxation (2 atoms, 15×15×15 k-mesh, 2 steps): 32 s on 4 vCPUs (Intel Xeon)"}, {"method": "SCAN", "program": "VASP 6.6.1", "values": {"volume": 35.03, "a": 6.544}, "minus_measured": {"volume": 0.84, "a": 0.053}, "volume_above_measured_percent": 2.5}, {"method": "r²SCAN, at 300 K with vibrations", "program": "Our DFT code; the learned potential PET-OMAD; the learned potential PET-MAD; the learned potential PET-OMat", "structure_from": "r²SCAN", "calculation": "quasi-harmonic phonons", "notes": ["Learned potentials only chose its wavevectors and screened its stability."], "values": {"volume": 35.62}, "details": {"volume": "and 35.39 without them"}, "minus_measured": {"volume": 1.43}, "vCPU_hours": 2.6, "longest_run": "Our DFT code, r²SCAN single point (12 atoms, 72 k-points): 62 s on 16 vCPUs (Intel Xeon)"}], "hybrid functionals": [{"method": "B3LYP", "program": "our DFT code", "values": {"volume": 37.15, "a": 6.673}, "minus_measured": {"volume": 2.96, "a": 0.182}, "volume_above_measured_percent": 8.7, "vCPU_hours": 2.6, "longest_run": "Our DFT code, B3LYP relaxation (2 atoms, 9×9×9 k-mesh, 5 steps): 9.5 min on 16 vCPUs (Intel Xeon)"}, {"method": "HSE06", "program": "our DFT code", "values": {"volume": 35.22, "a": 6.556}, "minus_measured": {"volume": 1.03, "a": 0.065}, "volume_above_measured_percent": 3.0, "vCPU_hours": 1.1, "longest_run": "Our DFT code, HSE06 relaxation (2 atoms, 9×9×9 k-mesh, 4 steps): 4.1 min on 16 vCPUs (Intel Xeon)"}, {"method": "HSE06", "program": "VASP 6.6.1", "values": {"volume": 35.26, "a": 6.558}, "minus_measured": {"volume": 1.07, "a": 0.067}, "volume_above_measured_percent": 3.1}, {"method": "HSE06+D3", "program": "our DFT code", "values": {"volume": 33.72, "a": 6.461}, "minus_measured": {"volume": -0.47, "a": -0.03}, "volume_above_measured_percent": -1.4, "vCPU_hours": 0.3, "longest_run": "Our DFT code, HSE06+D3 relaxation (2 atoms, 9×9×9 k-mesh, 4 steps): 50 s on 16 vCPUs (Intel Xeon)"}, {"method": "HSEsol", "program": "our DFT code", "values": {"volume": 34.11, "a": 6.486}, "minus_measured": {"volume": -0.08, "a": -0.005}, "volume_above_measured_percent": -0.2, "vCPU_hours": 1.0, "longest_run": "Our DFT code, HSEsol relaxation (2 atoms, 9×9×9 k-mesh, 5 steps): 3.7 min on 16 vCPUs (Intel Xeon)"}, {"method": "PBE0", "program": "our DFT code", "values": {"volume": 35.05, "a": 6.546}, "minus_measured": {"volume": 0.86, "a": 0.055}, "volume_above_measured_percent": 2.5, "vCPU_hours": 0.93, "longest_run": "Our DFT code, PBE0 relaxation (2 atoms, 9×9×9 k-mesh, 4 steps): 3.4 min on 16 vCPUs (Intel Xeon)"}, {"method": "r²SCAN0", "program": "our DFT code", "values": {"volume": 34.39, "a": 6.504}, "minus_measured": {"volume": 0.2, "a": 0.013}, "volume_above_measured_percent": 0.6, "vCPU_hours": 0.67, "longest_run": "Our DFT code, r²SCAN0 relaxation (2 atoms, 9×9×9 k-mesh, 5 steps): 94 s on 16 vCPUs (Intel Xeon)"}, {"method": "r²SCANh", "program": "our DFT code", "values": {"volume": 34.99, "a": 6.542}, "minus_measured": {"volume": 0.8, "a": 0.051}, "volume_above_measured_percent": 2.4, "vCPU_hours": 0.61, "longest_run": "Our DFT code, r²SCANh relaxation (2 atoms, 9×9×9 k-mesh, 4 steps): 2.2 min on 16 vCPUs (Intel Xeon)"}]}, "without_a_value": [{"methods": ["revTPSS in VASP"], "why": "Our set-up doesn't run it."}, {"methods": ["r²SCAN-L in VASP"], "why": "Our set-up doesn't run it."}, {"methods": ["AFQMC on the volume, on r²SCAN in our DFT code"], "why": "Our set-up doesn't run it: As it's set up here, AFQMC walks closed shells at one k-point, so it takes only an insulator without moments, and this crystal isn't one."}]}